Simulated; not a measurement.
{"formula": "SmScO3", "space_group": "Pnma", "property": "permittivity and refractive index", "units": {}, "notes": ["A static permittivity can change greatly with temperature where a phonon is soft.", "The starting structure is a measured one from the Crystallography Open Database, with 20 atoms in the primitive cell.", "Our PAW files hold the 4f electrons of Sm in the core, as those of a trivalent ion, so its 4f moments and levels are left out unless a method treats that shell by name.", "A method without structure_from relaxed the crystal itself. Its time sums all of its runs on this crystal, with any search of magnetic orders. A method with structure_from starts from that ground state, whose runs its time leaves out, and so does one with relaxed_again_from, which then relaxes the crystal by its own method. Runs on elements and free atoms, which many crystals share, are mostly left out too. Machines differ, so like runs' times can differ severalfold. K-points are counted before symmetry."], "notes_on_several_methods": [{"methods": ["B3LYP", "HSE06", "HSE06+D3", "HSEsol", "PBE0", "r²SCAN0", "r²SCANh"], "note": "The force constants come from a coarser k-mesh than usual, and are corrected by the change that r²SCAN shows between the two."}], "caution": "Some of these results are doubtful; see the notes after them.", "measured": [{"quantity": "static permittivity", "value": 24, "conditions": "a mean over directions, at room temperature, by capacitance measurements, on single crystals", "source": "Coh et al., arXiv:1005.2767, 2010"}, {"quantity": "static permittivity along a", "value": 19.9, "conditions": "along a, at room temperature, by capacitance measurement, on a single crystal", "source": "Coh et al., arXiv:1005.2767, 2010", "remark": "In this crystal's measurements, a, b and c should be those of about 5.76, 7.97 and 5.53 Å. They haven't been renamed to suit the calculated cell, which may name its axes otherwise, as may the papers."}, {"quantity": "static permittivity along b", "value": 29, "conditions": "along b, at room temperature, by capacitance measurement, on a single crystal", "source": "Coh et al., arXiv:1005.2767, 2010", "remark": "In this crystal's measurements, a, b and c should be those of about 5.76, 7.97 and 5.53 Å. They haven't been renamed to suit the calculated cell, which may name its axes otherwise, as may the papers."}, {"quantity": "static permittivity along c", "value": 23.1, "conditions": "along c, at room temperature, by capacitance measurement, on a single crystal", "source": "Coh et al., arXiv:1005.2767, 2010", "remark": "In this crystal's measurements, a, b and c should be those of about 5.76, 7.97 and 5.53 Å. They haven't been renamed to suit the calculated cell, which may name its axes otherwise, as may the papers."}], "calculated": {"the local density approximation": [{"method": "LDA", "program": "our DFT code", "structure_from": "LDA", "calculation": "the dielectric response", "values": {"static permittivity": 23.5, "static permittivity along a": 21.2, "static permittivity along b": 24.1, "static permittivity along c": 25.0}, "details": {"static permittivity": "a mean over directions, with 21.2 along a, 24.1 along b and 25 along c of the calculated Pnma cell"}, "minus_measured": {"static permittivity": -0.5, "static permittivity along a": 1.3, "static permittivity along b": -4.9, "static permittivity along c": 1.9}, "vCPU_hours": 0.49, "longest_run": "Our DFT code, LDA DFPT Γ-point phonons, permittivity and Born charges with their ground state (20 atoms, 36 k-points, 144-point k-mesh for the field's response in a reduced basis): 1.9 min on 16 vCPUs (AMD EPYC)"}], "GGAs": [{"method": "BLYP", "program": "our DFT code", "structure_from": "BLYP", "calculation": "the dielectric response", "values": {"static permittivity": 29.2, "static permittivity along a": 25.7, "static permittivity along b": 32.2, "static permittivity along c": 29.8}, "details": {"static permittivity": "a mean over directions, with 25.7 along a, 32.2 along b and 29.8 along c of the calculated Pnma cell"}, "minus_measured": {"static permittivity": 5.2, "static permittivity along a": 5.8, "static permittivity along b": 3.2, "static permittivity along c": 6.7}, "vCPU_hours": 0.89, "longest_run": "Our DFT code, BLYP DFPT Γ-point phonons, permittivity and Born charges with their ground state (20 atoms, 36 k-points, 144-point k-mesh for the field's response in a reduced basis): 3.3 min on 16 vCPUs (Intel Xeon)"}, {"method": "PBE", "program": "our DFT code", "structure_from": "PBE", "calculation": "the dielectric response", "values": {"static permittivity": 27.6, "static permittivity along a": 24.6, "static permittivity along b": 29.4, "static permittivity along c": 28.7}, "details": {"static permittivity": "a mean over directions, with 24.6 along a, 29.4 along b and 28.7 along c of the calculated Pnma cell"}, "minus_measured": {"static permittivity": 3.6, "static permittivity along a": 4.7, "static permittivity along b": 0.4, "static permittivity along c": 5.6}, "vCPU_hours": 0.72, "longest_run": "Our DFT code, PBE DFPT Γ-point phonons, permittivity and Born charges with their ground state (20 atoms, 36 k-points, 144-point k-mesh for the field's response in a reduced basis): 2.7 min on 16 vCPUs (AMD EPYC)"}, {"method": "PBEsol", "program": "our DFT code", "structure_from": "PBEsol", "calculation": "the dielectric response", "values": {"static permittivity": 25.0, "static permittivity along a": 22.5, "static permittivity along b": 26.1, "static permittivity along c": 26.5}, "details": {"static permittivity": "a mean over directions, with 22.5 along a, 26.1 along b and 26.5 along c of the calculated Pnma cell"}, "minus_measured": {"static permittivity": 1.0, "static permittivity along a": 2.6, "static permittivity along b": -2.9, "static permittivity along c": 3.4}, "vCPU_hours": 0.93, "longest_run": "Our DFT code, PBEsol DFPT Γ-point phonons, permittivity and Born charges with their ground state (20 atoms, 36 k-points, 144-point k-mesh for the field's response in a reduced basis): 3.5 min on 16 vCPUs (AMD EPYC)"}, {"method": "revPBE", "program": "our DFT code", "structure_from": "revPBE", "calculation": "the dielectric response", "values": {"static permittivity": 29.6, "static permittivity along a": 26.2, "static permittivity along b": 32.1, "static permittivity along c": 30.6}, "details": {"static permittivity": "a mean over directions, with 26.2 along a, 32.1 along b and 30.6 along c of the calculated Pnma cell"}, "minus_measured": {"static permittivity": 5.6, "static permittivity along a": 6.3, "static permittivity along b": 3.1, "static permittivity along c": 7.5}, "vCPU_hours": 0.42, "longest_run": "Our DFT code, revPBE DFPT Γ-point phonons, permittivity and Born charges with their ground state (20 atoms, 36 k-points, 144-point k-mesh for the field's response in a reduced basis): 94 s on 16 vCPUs (AMD EPYC)"}, {"method": "RPBE", "program": "our DFT code", "structure_from": "RPBE", "calculation": "the dielectric response", "values": {"static permittivity": 30.5, "static permittivity along a": 26.9, "static permittivity along b": 33.2, "static permittivity along c": 31.3}, "details": {"static permittivity": "a mean over directions, with 26.9 along a, 33.2 along b and 31.3 along c of the calculated Pnma cell"}, "minus_measured": {"static permittivity": 6.5, "static permittivity along a": 7.0, "static permittivity along b": 4.2, "static permittivity along c": 8.2}, "vCPU_hours": 0.95, "longest_run": "Our DFT code, RPBE DFPT Γ-point phonons, permittivity and Born charges with their ground state (20 atoms, 36 k-points, 144-point k-mesh for the field's response in a reduced basis): 3.6 min on 16 vCPUs (AMD EPYC)"}], "GGAs with dispersion forces": [{"method": "PBE+D3", "program": "our DFT code", "structure_from": "PBE+D3", "calculation": "the dielectric response", "values": {"static permittivity": 25.5, "static permittivity along a": 23.0, "static permittivity along b": 26.8, "static permittivity along c": 26.8}, "details": {"static permittivity": "a mean over directions, with 23 along a, 26.8 along b and 26.8 along c of the calculated Pnma cell"}, "minus_measured": {"static permittivity": 1.5, "static permittivity along a": 3.1, "static permittivity along b": -2.2, "static permittivity along c": 3.7}, "vCPU_hours": 0.72, "longest_run": "Our DFT code, PBE+D3 DFPT Γ-point phonons, permittivity and Born charges with their ground state (20 atoms, 36 k-points, 144-point k-mesh for the field's response in a reduced basis): 2.7 min on 16 vCPUs (AMD EPYC)"}, {"method": "revPBE+D3", "program": "our DFT code", "structure_from": "revPBE+D3", "calculation": "the dielectric response", "values": {"static permittivity": 25.5, "static permittivity along a": 23.0, "static permittivity along b": 26.7, "static permittivity along c": 26.8}, "details": {"static permittivity": "a mean over directions, with 23 along a, 26.7 along b and 26.8 along c of the calculated Pnma cell"}, "minus_measured": {"static permittivity": 1.5, "static permittivity along a": 3.1, "static permittivity along b": -2.3, "static permittivity along c": 3.7}, "vCPU_hours": 0.56, "longest_run": "Our DFT code, revPBE+D3 DFPT Γ-point phonons, permittivity and Born charges with their ground state (20 atoms, 36 k-points, 144-point k-mesh for the field's response in a reduced basis): 2.1 min on 16 vCPUs (AMD EPYC)"}], "meta-GGAs": [{"method": "r²SCAN", "program": "our DFT code", "structure_from": "r²SCAN", "calculation": "the dielectric response", "values": {"static permittivity": 23.9, "static permittivity along a": 21.4, "static permittivity along b": 25.1, "static permittivity along c": 25.1}, "details": {"static permittivity": "a mean over directions, with 21.4 along a, 25.1 along b and 25.1 along c of the calculated Pnma cell"}, "minus_measured": {"static permittivity": -0.1, "static permittivity along a": 1.5, "static permittivity along b": -3.9, "static permittivity along c": 2.0}, "vCPU_hours": 1.4, "longest_run": "Our DFT code, r²SCAN DFPT Γ-point phonons, permittivity and Born charges with their ground state (20 atoms, 36 k-points, 144-point k-mesh for the field's response in a reduced basis): 21 min on 4 vCPUs (Intel Xeon 6975P-C)"}, {"method": "r²SCAN", "program": "VASP 6.6.1", "structure_from": "r²SCAN", "calculation": "the dielectric response", "notes": ["VASP calculated the response to a field from finite fields, and the vibrations at Γ from displacements in r²SCAN, for the crystal as our DFT code relaxed it."], "values": {"static permittivity": 23.9, "static permittivity along a": 21.5, "static permittivity along b": 24.8, "static permittivity along c": 25.2}, "details": {"static permittivity": "a mean over directions, with 21.5 along a, 24.8 along b and 25.2 along c of the calculated Pnma cell"}, "minus_measured": {"static permittivity": -0.1, "static permittivity along a": 1.6, "static permittivity along b": -4.2, "static permittivity along c": 2.1}}, {"method": "r²SCAN+D3", "program": "our DFT code", "structure_from": "r²SCAN+D3", "calculation": "the dielectric response", "values": {"static permittivity": 23.1, "static permittivity along a": 20.8, "static permittivity along b": 24.1, "static permittivity along c": 24.3}, "details": {"static permittivity": "a mean over directions, with 20.8 along a, 24.1 along b and 24.3 along c of the calculated Pnma cell"}, "minus_measured": {"static permittivity": -0.9, "static permittivity along a": 0.9, "static permittivity along b": -4.9, "static permittivity along c": 1.2}, "vCPU_hours": 0.89, "longest_run": "Our DFT code, r²SCAN+D3 DFPT Γ-point phonons, permittivity and Born charges with their ground state (20 atoms, 36 k-points, 144-point k-mesh for the field's response in a reduced basis): 3.3 min on 16 vCPUs (AMD EPYC)"}, {"method": "r²SCAN+D4", "program": "our DFT code", "structure_from": "r²SCAN+D4", "calculation": "the dielectric response", "values": {"static permittivity": 23.4, "static permittivity along a": 21.0, "static permittivity along b": 24.6, "static permittivity along c": 24.5}, "details": {"static permittivity": "a mean over directions, with 21 along a, 24.6 along b and 24.5 along c of the calculated Pnma cell"}, "minus_measured": {"static permittivity": -0.6, "static permittivity along a": 1.1, "static permittivity along b": -4.4, "static permittivity along c": 1.4}, "vCPU_hours": 1.6, "longest_run": "Our DFT code, r²SCAN+D4 finite-difference Γ-point phonons with their ground state (20 atoms, 36 k-points): 4.9 min on 16 vCPUs (AMD EPYC)"}, {"method": "r²SCAN+rVV10", "program": "our DFT code", "structure_from": "r²SCAN+rVV10", "calculation": "the dielectric response", "values": {"static permittivity": 22.9, "static permittivity along a": 20.7, "static permittivity along b": 24.0, "static permittivity along c": 24.2}, "details": {"static permittivity": "a mean over directions, with 20.7 along a, 24 along b and 24.2 along c of the calculated Pnma cell"}, "minus_measured": {"static permittivity": -1.1, "static permittivity along a": 0.8, "static permittivity along b": -5.0, "static permittivity along c": 1.1}, "vCPU_hours": 1.6, "longest_run": "Our DFT code, r²SCAN+rVV10 finite-difference Γ-point phonons with their ground state (20 atoms, 36 k-points): 4.9 min on 16 vCPUs (AMD EPYC)"}], "hybrid functionals": [{"method": "B3LYP", "program": "our DFT code", "structure_from": "B3LYP", "calculation": "the dielectric response", "caution": "Some of these results are doubtful; see the notes after them.", "values": {"static permittivity": 24.9, "static permittivity along a": 21.6, "static permittivity along b": 28.0, "static permittivity along c": 25.1}, "details": {"static permittivity": "a mean over directions, with 21.6 along a, 28 along b and 25.1 along c of the calculated Pnma cell"}, "minus_measured": {"static permittivity": 0.9, "static permittivity along a": 1.7, "static permittivity along b": -1.0, "static permittivity along c": 2.0}, "vCPU_hours": 9.0, "longest_run": "Our DFT code, B3LYP DFPT Γ-point phonons with their ground state (20 atoms, 18 k-points): 13 min on 16 vCPUs (AMD EPYC)"}, {"method": "HSE06", "program": "our DFT code", "structure_from": "HSE06", "calculation": "the dielectric response", "caution": "Some of these results are doubtful; see the notes after them.", "values": {"static permittivity": 23.4, "static permittivity along a": 20.5, "static permittivity along b": 25.7, "static permittivity along c": 24.1}, "details": {"static permittivity": "a mean over directions, with 20.5 along a, 25.7 along b and 24.1 along c of the calculated Pnma cell"}, "minus_measured": {"static permittivity": -0.6, "static permittivity along a": 0.6, "static permittivity along b": -3.3, "static permittivity along c": 1.0}, "vCPU_hours": 7.3, "longest_run": "Our DFT code, HSE06 DFPT Γ-point phonons with their ground state (20 atoms, 3×3×3 k-mesh): 17 min on 16 vCPUs (AMD EPYC)"}, {"method": "HSE06+D3", "program": "our DFT code", "structure_from": "HSE06+D3", "calculation": "the dielectric response", "caution": "Some of these results are doubtful; see the notes after them.", "values": {"static permittivity": 21.4, "static permittivity along a": 19.0, "static permittivity along b": 22.9, "static permittivity along c": 22.2}, "details": {"static permittivity": "a mean over directions, with 19 along a, 22.9 along b and 22.2 along c of the calculated Pnma cell"}, "minus_measured": {"static permittivity": -2.6, "static permittivity along a": -0.9, "static permittivity along b": -6.1, "static permittivity along c": -0.9}, "vCPU_hours": 11, "longest_run": "Our DFT code, HSE06+D3 DFPT Γ-point phonons with their ground state (20 atoms, 3×3×3 k-mesh): 31 min on 16 vCPUs (Intel Xeon)"}, {"method": "HSEsol", "program": "our DFT code", "structure_from": "HSEsol", "calculation": "the dielectric response", "caution": "Some of these results are doubtful; see the notes after them.", "values": {"static permittivity": 21.8, "static permittivity along a": 19.3, "static permittivity along b": 23.4, "static permittivity along c": 22.5}, "details": {"static permittivity": "a mean over directions, with 19.3 along a, 23.4 along b and 22.5 along c of the calculated Pnma cell"}, "minus_measured": {"static permittivity": -2.2, "static permittivity along a": -0.6, "static permittivity along b": -5.6, "static permittivity along c": -0.6}, "vCPU_hours": 15, "longest_run": "Our DFT code, HSEsol DFPT Γ-point phonons with their ground state (20 atoms, 3×3×3 k-mesh): 34 min on 16 vCPUs (AMD EPYC)"}, {"method": "PBE0", "program": "our DFT code", "structure_from": "PBE0", "calculation": "the dielectric response", "caution": "Some of these results are doubtful; see the notes after them.", "values": {"static permittivity": 23.2, "static permittivity along a": 20.4, "static permittivity along b": 25.5, "static permittivity along c": 23.9}, "details": {"static permittivity": "a mean over directions, with 20.4 along a, 25.5 along b and 23.9 along c of the calculated Pnma cell"}, "minus_measured": {"static permittivity": -0.8, "static permittivity along a": 0.5, "static permittivity along b": -3.5, "static permittivity along c": 0.8}, "vCPU_hours": 6.5, "longest_run": "Our DFT code, PBE0 DFPT Γ-point phonons with their ground state (20 atoms, 3×3×3 k-mesh): 16 min on 16 vCPUs (AMD EPYC)"}, {"method": "r²SCAN0", "program": "our DFT code", "structure_from": "r²SCAN0", "calculation": "the dielectric response", "values": {"static permittivity": 21.4, "static permittivity along a": 18.8, "static permittivity along b": 23.3, "static permittivity along c": 22.1}, "details": {"static permittivity": "a mean over directions, with 18.8 along a, 23.3 along b and 22.1 along c of the calculated Pnma cell"}, "minus_measured": {"static permittivity": -2.6, "static permittivity along a": -1.1, "static permittivity along b": -5.7, "static permittivity along c": -1.0}, "vCPU_hours": 8.1, "longest_run": "Our DFT code, r²SCAN0 DFPT Γ-point phonons with their ground state (20 atoms, 3×3×3 k-mesh): 20 min on 16 vCPUs (AMD EPYC)"}, {"method": "r²SCANh", "program": "our DFT code", "structure_from": "r²SCANh", "calculation": "the dielectric response", "caution": "Some of these results are doubtful; see the notes after them.", "values": {"static permittivity": 22.8, "static permittivity along a": 20.3, "static permittivity along b": 24.3, "static permittivity along c": 23.8}, "details": {"static permittivity": "a mean over directions, with 20.3 along a, 24.3 along b and 23.8 along c of the calculated Pnma cell"}, "minus_measured": {"static permittivity": -1.2, "static permittivity along a": 0.4, "static permittivity along b": -4.7, "static permittivity along c": 0.7}, "vCPU_hours": 12, "longest_run": "Our DFT code, r²SCANh DFPT Γ-point phonons with their ground state (20 atoms, 3×3×3 k-mesh): 34 min on 16 vCPUs (AMD EPYC)"}]}, "notes_on_the_results": {"notes_on_several_methods": [{"methods": ["B3LYP", "HSE06", "HSE06+D3", "HSEsol", "PBE0", "r²SCANh"], "note": "The field's k-mesh was a little too coarse. So the response is corrected by two thirds of the change that r²SCAN shows from that mesh to a converged one, since HSE06's electronic permittivity changed by about that share in our tests."}]}}